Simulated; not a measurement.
{"formula": "TiN", "space_group": "Fm-3m", "property": "formation and cohesive energy", "units": {"formation energy": "eV per atom", "cohesive energy": "eV per atom"}, "notes": ["A measured enthalpy of formation is usually for about 298 K, and from the elements in their standard states. It includes zero-point motion and the heat that the compound and its elements take up from 0 K, which a calculated formation energy leaves out.", "The measured volume is a single paper's, mostly at room temperature, and other papers' can differ from it by 1 or 2%.", "The starting structure is a measured one from the Crystallography Open Database, with 2 atoms in the primitive cell.", "Each ground state has the lowest of a few collinear magnetic orders, which needn't be the real crystal's.", "A method without structure_from relaxed the crystal itself. Its time sums all of its runs on this crystal, with any search of magnetic orders. A method with structure_from starts from that ground state, whose runs its time leaves out, and so does one with relaxed_again_from, which then relaxes the crystal by its own method. Runs on elements and free atoms, which many crystals share, are mostly left out too. Machines differ, so like runs' times can differ severalfold. K-points are counted before symmetry."], "measured": [{"quantity": "enthalpy of formation", "value": -1.752, "conditions": "at 298.15 K, taken here to be of the form with space group Fm-3m", "source": "quoted by Friedrich and Curtarolo, arXiv:2310.18187, 2023"}, {"quantity": "cohesive energy", "value": 6.65, "conditions": "as an enthalpy, which we made from the first enthalpy of formation above and the elements' measured enthalpies of atomisation at 298 K", "source": "for the elements, Cox et al., CODATA Key Values for Thermodynamics, 1989", "remark": "Vibrations, and the free atoms' spin–orbit coupling, usually put such a value below the cohesive energy that is calculated without them, most of all with light or with heavy elements."}], "calculated": {"learned potentials": [{"method": "MACE-MPA-0 (a learned potential that was trained on PBE), at its own relaxed structure and not DFT's", "program": "UPET 0.3.1; MACE 0.3.16; ASE 3.30", "values": {"formation energy": -1.721}, "minus_measured": {"formation energy": 0.031}, "vCPU_hours": 0.24, "longest_run": "The learned potentials MACE-MPA-0, PET-MAD, PET-OMat and PET-OMATPES, relaxation in each (2 atoms): 41 s on 4 vCPUs (AMD EPYC)", "time_is_shared_with": ["PET-MAD", "PET-OMATPES", "PET-OMat"]}, {"method": "PET-MAD (a learned potential that was trained on r²SCAN), at its own relaxed structure and not DFT's", "program": "UPET 0.3.1; MACE 0.3.16; ASE 3.30", "values": {"formation energy": -1.963}, "minus_measured": {"formation energy": -0.211}, "vCPU_hours": 0.24, "longest_run": "The learned potentials MACE-MPA-0, PET-MAD, PET-OMat and PET-OMATPES, relaxation in each (2 atoms): 41 s on 4 vCPUs (AMD EPYC)", "time_is_shared_with": ["PET-OMATPES", "PET-OMat", "MACE-MPA-0"]}, {"method": "PET-OMat (a learned potential that was trained on PBE), at its own relaxed structure and not DFT's", "program": "UPET 0.3.1; MACE 0.3.16; ASE 3.30", "values": {"formation energy": -1.724}, "minus_measured": {"formation energy": 0.028}, "vCPU_hours": 0.24, "longest_run": "The learned potentials MACE-MPA-0, PET-MAD, PET-OMat and PET-OMATPES, relaxation in each (2 atoms): 41 s on 4 vCPUs (AMD EPYC)", "time_is_shared_with": ["PET-MAD", "PET-OMATPES", "MACE-MPA-0"]}, {"method": "PET-OMATPES (a learned potential that was trained on r²SCAN), at its own relaxed structure and not DFT's", "program": "UPET 0.3.1; MACE 0.3.16; ASE 3.30", "values": {"formation energy": -1.923}, "minus_measured": {"formation energy": -0.171}, "vCPU_hours": 0.24, "longest_run": "The learned potentials MACE-MPA-0, PET-MAD, PET-OMat and PET-OMATPES, relaxation in each (2 atoms): 41 s on 4 vCPUs (AMD EPYC)", "time_is_shared_with": ["PET-MAD", "PET-OMat", "MACE-MPA-0"]}], "the local density approximation": [{"method": "LDA", "program": "our DFT code", "notes": ["Its PAW files were made for PBE, and in tests two programs' LDA formation energies typically differed by 0.01 eV per atom, and by 0.02 in oxides."], "values": {"formation energy": -2.147}, "minus_measured": {"formation energy": -0.395}, "volume_above_measured_percent": -4.6, "magnetic_order": "none", "vCPU_hours": 0.029, "longest_run": "Our DFT code, LDA relaxation (2 atoms, 22×22×22 k-mesh, 4 steps): 14 s on 4 vCPUs (Intel Xeon)"}], "GGAs": [{"method": "AM05", "program": "VASP 6.6.1", "notes": ["H₂ and N₂ may have been run in smaller boxes in this functional, which moves their energies by about 4 and 3 meV per atom."], "values": {"formation energy": -1.824}, "minus_measured": {"formation energy": -0.072}, "volume_above_measured_percent": -2.7, "magnetic_order": "none"}, {"method": "BLYP", "program": "our DFT code", "values": {"formation energy": -1.645}, "minus_measured": {"formation energy": 0.107}, "volume_above_measured_percent": 4.0, "magnetic_order": "none", "vCPU_hours": 0.031, "longest_run": "Our DFT code, BLYP relaxation (2 atoms, 22×22×22 k-mesh, 4 steps): 11 s on 4 vCPUs (Intel Xeon)"}, {"method": "PBE", "program": "VASP 6.6.1", "values": {"formation energy": -1.723}, "minus_measured": {"formation energy": 0.029}, "volume_above_measured_percent": 0.6, "magnetic_order": "none"}, {"method": "PBE", "program": "our DFT code", "values": {"formation energy": -1.714}, "minus_measured": {"formation energy": 0.038}, "volume_above_measured_percent": 0.6, "magnetic_order": "none", "vCPU_hours": 0.02, "longest_run": "Our DFT code, PBE relaxation (2 atoms, 22×22×22 k-mesh, 4 steps): 6 s on 4 vCPUs (Intel Xeon)"}, {"method": "PBEsol", "program": "our DFT code", "values": {"formation energy": -1.92}, "minus_measured": {"formation energy": -0.168}, "volume_above_measured_percent": -2.4, "magnetic_order": "none", "vCPU_hours": 0.021, "longest_run": "Our DFT code, PBEsol relaxation (2 atoms, 17×17×17 k-mesh, 5 steps): 4 s on 4 vCPUs (Intel Xeon)"}, {"method": "PBEsol", "program": "VASP 6.6.1", "values": {"formation energy": -1.935}, "minus_measured": {"formation energy": -0.183}, "volume_above_measured_percent": -2.4, "magnetic_order": "none"}, {"method": "revPBE", "program": "our DFT code", "values": {"formation energy": -1.552}, "minus_measured": {"formation energy": 0.2}, "volume_above_measured_percent": 2.0, "magnetic_order": "none", "vCPU_hours": 0.026, "longest_run": "Our DFT code, revPBE relaxation (2 atoms, 17×17×17 k-mesh, 6 steps): 11 s on 4 vCPUs (Intel Xeon)"}, {"method": "RPBE", "program": "our DFT code", "values": {"formation energy": -1.522}, "minus_measured": {"formation energy": 0.23}, "volume_above_measured_percent": 2.6, "magnetic_order": "none", "vCPU_hours": 0.031, "longest_run": "Our DFT code, RPBE relaxation (2 atoms, 22×22×22 k-mesh, 4 steps): 9 s on 4 vCPUs (Intel Xeon)"}], "GGAs with dispersion forces": [{"method": "BEEF-vdW", "program": "VASP 6.6.1", "values": {"formation energy": -1.641}, "minus_measured": {"formation energy": 0.111}, "volume_above_measured_percent": 1.0, "magnetic_order": "none"}, {"method": "optB86b-vdW", "program": "VASP 6.6.1", "values": {"formation energy": -1.954}, "minus_measured": {"formation energy": -0.202}, "volume_above_measured_percent": -0.9, "magnetic_order": "none"}, {"method": "optB88-vdW", "program": "VASP 6.6.1", "values": {"formation energy": -1.953}, "minus_measured": {"formation energy": -0.201}, "volume_above_measured_percent": 0.3, "magnetic_order": "none"}, {"method": "PBE+D3", "program": "our DFT code", "values": {"formation energy": -1.868}, "minus_measured": {"formation energy": -0.116}, "volume_above_measured_percent": -2.3, "magnetic_order": "none", "vCPU_hours": 0.021, "longest_run": "Our DFT code, PBE+D3 relaxation (2 atoms, 22×22×22 k-mesh, 3 steps): 5 s on 4 vCPUs (Intel Xeon)"}, {"method": "rev-vdW-DF2", "program": "VASP 6.6.1", "values": {"formation energy": -1.928}, "minus_measured": {"formation energy": -0.176}, "volume_above_measured_percent": -0.8, "magnetic_order": "none"}, {"method": "revPBE+D3", "program": "our DFT code", "values": {"formation energy": -1.867}, "minus_measured": {"formation energy": -0.115}, "volume_above_measured_percent": -3.7, "magnetic_order": "none", "vCPU_hours": 0.026, "longest_run": "Our DFT code, revPBE+D3 relaxation (2 atoms, 17×17×17 k-mesh, 5 steps): 9 s on 4 vCPUs (Intel Xeon)"}, {"method": "rVV10", "program": "VASP 6.6.1", "values": {"formation energy": -1.775}, "minus_measured": {"formation energy": -0.023}, "volume_above_measured_percent": 2.6, "magnetic_order": "none"}, {"method": "vdW-DF-cx", "program": "VASP 6.6.1", "values": {"formation energy": -1.969}, "minus_measured": {"formation energy": -0.217}, "volume_above_measured_percent": -1.8, "magnetic_order": "none"}, {"method": "vdW-DF2", "program": "VASP 6.6.1", "values": {"formation energy": -1.683}, "minus_measured": {"formation energy": 0.069}, "volume_above_measured_percent": 6.3, "magnetic_order": "none"}, {"method": "vdW-DF3-opt2", "program": "VASP 6.6.1", "values": {"formation energy": -1.966}, "minus_measured": {"formation energy": -0.214}, "volume_above_measured_percent": -1.1, "magnetic_order": "none"}, {"method": "BEEF-vdW, with its ensemble's spread", "program": "VASP 6.6.1", "relaxed_again_from": "r²SCAN", "uncertainty_of_the_calculation": {"formation energy": 0.23}, "values": {"formation energy": -1.641}, "minus_measured": {"formation energy": 0.111}}], "meta-GGAs": [{"method": "LAK", "program": "VASP 6.6.1", "notes": ["Its formation energy is from ω-Ti (space group P6/mmm, ferrimagnetic in LAK, unlike the real metal; LAK puts this form 16 meV per atom lower than hcp Ti) and N₂ molecules."], "values": {"formation energy": -1.797}, "minus_measured": {"formation energy": -0.045}, "volume_above_measured_percent": 1.8, "magnetic_order": "none"}, {"method": "MS2", "program": "VASP 6.6.1", "values": {"formation energy": -1.848}, "minus_measured": {"formation energy": -0.096}, "volume_above_measured_percent": -1.0, "magnetic_order": "none"}, {"method": "OFR2", "program": "VASP 6.6.1", "notes": ["In our tests this functional took one or more elements, which it isn't run on, to energies that seem too low by over 0.1 eV per atom. A compound could do the same."], "values": {"formation energy": -1.945}, "minus_measured": {"formation energy": -0.193}, "volume_above_measured_percent": -1.4, "magnetic_order": "none"}, {"method": "revTPSS", "program": "VASP 6.6.1", "notes": ["In our tests this functional took one or more elements, which it isn't run on, to energies that seem too low by over 0.1 eV per atom. A compound could do the same."], "values": {"formation energy": -1.842}, "minus_measured": {"formation energy": -0.09}, "volume_above_measured_percent": -0.5, "magnetic_order": "none"}, {"method": "r²SCAN", "program": "our DFT code", "notes": ["Its formation energy is from ω-Ti (space group P6/mmm, lower in r²SCAN than its usual form) and N₂ molecules."], "values": {"formation energy": -1.943, "cohesive energy": 6.68}, "minus_measured": {"formation energy": -0.191, "cohesive energy": 0.03}, "volume_above_measured_percent": -0.4, "magnetic_order": "none", "vCPU_hours": 0.022, "longest_run": "Our DFT code, r²SCAN relaxation (2 atoms, 22×22×22 k-mesh, 3 steps): 5 s on 4 vCPUs (Intel Xeon)"}, {"method": "r²SCAN", "program": "VASP 6.6.1", "notes": ["Its formation energy is from ω-Ti (space group P6/mmm, lower in r²SCAN than its usual form) and N₂ molecules."], "values": {"formation energy": -1.951, "cohesive energy": 6.67}, "minus_measured": {"formation energy": -0.199, "cohesive energy": 0.02}, "volume_above_measured_percent": -0.5, "magnetic_order": "none"}, {"method": "r²SCAN", "program": "ABINIT 10.8.3", "notes": ["Its formation energy is from ω-Ti (space group P6/mmm, lower in r²SCAN than its usual form) and N₂ molecules.", "With this program's PAW files, the formation energies of some oxides, nitrides and fluorides lay 0.04 to 0.07 eV per atom from another program's in tests."], "values": {"formation energy": -1.919}, "minus_measured": {"formation energy": -0.167}, "volume_above_measured_percent": 0.2, "magnetic_order": "none"}, {"method": "r²SCAN+D3", "program": "our DFT code", "values": {"formation energy": -2.019}, "minus_measured": {"formation energy": -0.267}, "volume_above_measured_percent": -1.7, "magnetic_order": "none", "vCPU_hours": 0.051, "longest_run": "Our DFT code, r²SCAN+D3 relaxation (2 atoms, 22×22×22 k-mesh, 3 steps): 15 s on 4 vCPUs (Intel Xeon)"}, {"method": "r²SCAN+D4", "program": "our DFT code", "values": {"formation energy": -2.031}, "minus_measured": {"formation energy": -0.279}, "volume_above_measured_percent": -1.3, "magnetic_order": "none", "vCPU_hours": 0.05, "longest_run": "Our DFT code, r²SCAN+D4 relaxation (2 atoms, 22×22×22 k-mesh, 4 steps): 18 s on 4 vCPUs (Intel Xeon)"}, {"method": "r²SCAN+rVV10", "program": "our DFT code", "notes": ["Its formation energy is from ω-Ti (space group P6/mmm, lower in r²SCAN+rVV10 than its usual form) and N₂ molecules."], "values": {"formation energy": -2.024, "cohesive energy": 6.88}, "minus_measured": {"formation energy": -0.272, "cohesive energy": 0.23}, "volume_above_measured_percent": -0.9, "magnetic_order": "none", "vCPU_hours": 0.06, "longest_run": "Our DFT code, r²SCAN+rVV10 relaxation (2 atoms, 17×17×17 k-mesh, 4 steps): 22 s on 4 vCPUs (Intel Xeon)"}, {"method": "r²SCAN-L", "program": "VASP 6.6.1", "notes": ["In our tests this functional took one or more elements, which it isn't run on, to energies that seem too low by over 0.1 eV per atom. A compound could do the same."], "values": {"formation energy": -1.864}, "minus_measured": {"formation energy": -0.112}, "volume_above_measured_percent": -0.2, "magnetic_order": "none"}, {"method": "SCAN", "program": "VASP 6.6.1", "notes": ["Its formation energy is from ω-Ti (space group P6/mmm, ferrimagnetic in SCAN, unlike the real metal; SCAN puts this form 27 meV per atom lower than hcp Ti) and N₂ molecules."], "values": {"formation energy": -1.964}, "minus_measured": {"formation energy": -0.212}, "volume_above_measured_percent": -1.0, "magnetic_order": "none"}], "hybrid functionals": [{"method": "HSE06", "program": "our DFT code", "values": {"formation energy": -1.821}, "minus_measured": {"formation energy": -0.069}, "volume_above_measured_percent": -2.2, "magnetic_order": "none", "vCPU_hours": 8.4, "longest_run": "Our DFT code, HSE06 single point (4 atoms, 1,372 k-points, spin-polarised): 11 min on 16 vCPUs (AMD EPYC)", "notes_on_the_results": {"notes": ["Its formation energy is from ω-Ti (space group P6/mmm, ferrimagnetic in the lowest state that our search found in HSE06, unlike the real metal; HSE06 puts this form 38 meV per atom lower than hcp Ti) and N₂ molecules."]}}, {"method": "HSE06", "program": "VASP 6.6.1", "values": {"formation energy": -1.833}, "minus_measured": {"formation energy": -0.081}, "volume_above_measured_percent": -2.4, "magnetic_order": "none", "notes_on_the_results": {"notes": ["Its formation energy is from ω-Ti (space group P6/mmm, antiferromagnetic in the lowest state that our search found in HSE06, unlike the real metal; HSE06 puts this form 54 meV per atom lower than hcp Ti) and N₂ molecules."]}}, {"method": "HSE06+D3", "program": "our DFT code", "values": {"formation energy": -1.991}, "minus_measured": {"formation energy": -0.239}, "volume_above_measured_percent": -5.4, "magnetic_order": "none", "vCPU_hours": 8.7, "longest_run": "Our DFT code, HSE06+D3 single point (4 atoms, 1,372 k-points, spin-polarised): 12 min on 16 vCPUs (AMD EPYC)", "notes_on_the_results": {"notes": ["Its formation energy is from ω-Ti (space group P6/mmm, ferrimagnetic in the lowest state that our search found in HSE06+D3, unlike the real metal; HSE06+D3 puts this form 37 meV per atom lower than hcp Ti) and N₂ molecules."]}}, {"method": "HSEsol", "program": "our DFT code", "values": {"formation energy": -1.986}, "minus_measured": {"formation energy": -0.234}, "volume_above_measured_percent": -4.0, "magnetic_order": "none", "vCPU_hours": 9.9, "longest_run": "Our DFT code, HSEsol single point (4 atoms, 1,372 k-points, spin-polarised): 16 min on 16 vCPUs (AMD EPYC)", "notes_on_the_results": {"notes": ["Its formation energy is from ω-Ti (space group P6/mmm, ferrimagnetic in the lowest state that our search found in HSEsol, unlike the real metal; HSEsol puts this form 27 meV per atom lower than hcp Ti) and N₂ molecules."]}}, {"method": "PBE0", "program": "our DFT code", "values": {"formation energy": -1.797}, "minus_measured": {"formation energy": -0.045}, "volume_above_measured_percent": -2.3, "magnetic_order": "none", "vCPU_hours": 43, "longest_run": "Our DFT code, PBE0 single point (2 atoms, 20×20×20 k-mesh, spin-polarised): 76 min on 16 vCPUs (Intel Xeon)", "notes_on_the_results": {"notes": ["Its formation energy is from ω-Ti (space group P6/mmm, ferrimagnetic in the lowest state that our search found in PBE0, unlike the real metal; PBE0 puts this form 38 meV per atom lower than hcp Ti) and N₂ molecules."]}}, {"method": "r²SCAN0", "program": "our DFT code", "values": {"formation energy": -1.908}, "minus_measured": {"formation energy": -0.156}, "volume_above_measured_percent": -2.4, "magnetic_order": "antiferromagnetic, too faint to trust", "vCPU_hours": 36, "longest_run": "Our DFT code, r²SCAN0 relaxation (4 atoms, 1,372 k-points, spin-polarised, 5 steps): 43 min on 16 vCPUs (AMD EPYC)", "notes_on_the_results": {"notes": ["Its formation energy is from ω-Ti (space group P6/mmm, ferrimagnetic in the lowest state that our search found in r²SCAN0, unlike the real metal; r²SCAN0 puts this form 99 meV per atom lower than hcp Ti) and N₂ molecules."]}}, {"method": "r²SCANh", "program": "our DFT code", "values": {"formation energy": -1.934}, "minus_measured": {"formation energy": -0.182}, "volume_above_measured_percent": -1.3, "magnetic_order": "none", "vCPU_hours": 11, "longest_run": "Our DFT code, r²SCANh single point (4 atoms, 1,372 k-points, spin-polarised): 16 min on 16 vCPUs (AMD EPYC)", "notes_on_the_results": {"notes": ["Its formation energy is from ω-Ti (space group P6/mmm, ferrimagnetic in the lowest state that our search found in r²SCANh, unlike the real metal; r²SCANh puts this form 41 meV per atom lower than hcp Ti) and N₂ molecules."]}}], "the RPA": [{"method": "RPA", "program": "VASP 6.6.1", "structure_from": "r²SCAN", "qualified_as": {"formation energy": "from hcp Ti"}, "uncertainty_of_the_calculation": {"formation energy": 0.03, "cohesive energy": 0.31}, "notes": ["The RPA's orbitals, r²SCAN's and not PBEsol's, were chosen here partly because they matched measured energies and volumes slightly better, in tests that may have included this crystal."], "values": {"formation energy": -1.76, "cohesive energy": 6.45}, "minus_measured": {"formation energy": -0.01, "cohesive energy": -0.2}}]}, "without_a_value": [{"methods": ["AFQMC on cohesion, on r²SCAN in our DFT code"], "why": "Our set-up doesn't run it: As it's set up here, AFQMC walks closed shells at one k-point, so it takes only an insulator without moments, and this crystal isn't one."}, {"methods": ["diffusion Monte Carlo on cohesion, on r²SCAN in our DFT code"], "why": "Our set-up doesn't run it: As it's set up here, diffusion Monte Carlo takes only an insulator without moments, and this crystal isn't one."}]}